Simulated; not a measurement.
{"formula": "NbFeSb", "space_group": "F-43m", "property": "magnetic order and moments", "units": {}, "notes": ["The starting structure is a calculated one from the Materials Project, with 3 atoms in the primitive cell.", "The ground states with a U are in PBE+U (U = 3.5 eV on Fe).", "Each ground state has the lowest of a few collinear magnetic orders, which needn't be the real crystal's.", "A method without structure_from relaxed the crystal itself. Its time sums all of its runs on this crystal, with any search of magnetic orders. A method with structure_from starts from that ground state, whose runs its time leaves out, and so does one with relaxed_again_from, which then relaxes the crystal by its own method. Runs on elements and free atoms, which many crystals share, are mostly left out too. Machines differ, so like runs' times can differ severalfold. K-points are counted before symmetry."], "measured": [{"quantity": "magnetic order", "value": "none", "conditions": "down to 7 K, by Mössbauer spectroscopy, on a powder", "source": "Tian et al., arXiv:1912.09643, 2019"}], "calculated": {"the local density approximation": [{"method": "LDA, among collinear orders", "program": "our DFT code", "values": {"magnetic order": "none"}, "vCPU_hours": 0.032, "longest_run": "Our DFT code, LDA single point with band energies (3 atoms, 432 k-points, bands at 98 k-points): 6 s on 4 vCPUs (Intel Xeon)"}], "GGAs": [{"method": "AM05, among collinear orders", "program": "VASP 6.6.1", "values": {"magnetic order": "none"}}, {"method": "BLYP, among collinear orders", "program": "our DFT code", "values": {"magnetic order": "none"}, "vCPU_hours": 0.036, "longest_run": "Our DFT code, BLYP single point (3 atoms, 6×6×6 k-mesh, spin-polarised): 6 s on 4 vCPUs (Intel Xeon)"}, {"method": "PBE, among collinear orders", "program": "our DFT code", "values": {"magnetic order": "none"}, "vCPU_hours": 0.036, "longest_run": "Our DFT code, PBE single point with band energies (3 atoms, 432 k-points, bands at 98 k-points): 7 s on 4 vCPUs (Intel Xeon)"}, {"method": "PBEsol, among collinear orders", "program": "our DFT code", "values": {"magnetic order": "none"}, "vCPU_hours": 0.033, "longest_run": "Our DFT code, PBEsol single point with band energies (3 atoms, 432 k-points, bands at 98 k-points): 6 s on 4 vCPUs (AMD EPYC)"}, {"method": "revPBE, among collinear orders", "program": "our DFT code", "values": {"magnetic order": "none"}, "vCPU_hours": 0.036, "longest_run": "Our DFT code, revPBE single point (3 atoms, 6×6×6 k-mesh, spin-polarised): 6 s on 4 vCPUs (Intel Xeon)"}, {"method": "RPBE, among collinear orders", "program": "our DFT code", "values": {"magnetic order": "none"}, "vCPU_hours": 0.033, "longest_run": "Our DFT code, RPBE relaxation (3 atoms, 7×7×7 k-mesh, 5 steps): 6 s on 4 vCPUs (AMD EPYC)"}], "GGAs with dispersion forces": [{"method": "BEEF-vdW, among collinear orders", "program": "VASP 6.6.1", "values": {"magnetic order": "none"}}, {"method": "optB86b-vdW, among collinear orders", "program": "VASP 6.6.1", "values": {"magnetic order": "none"}}, {"method": "optB88-vdW, among collinear orders", "program": "VASP 6.6.1", "values": {"magnetic order": "none"}}, {"method": "PBE+D3, among collinear orders", "program": "our DFT code", "values": {"magnetic order": "none"}, "vCPU_hours": 0.034, "longest_run": "Our DFT code, PBE+D3 relaxation (3 atoms, 7×7×7 k-mesh, 5 steps): 7 s on 4 vCPUs (Intel Xeon)"}, {"method": "rev-vdW-DF2, among collinear orders", "program": "VASP 6.6.1", "values": {"magnetic order": "none"}}, {"method": "revPBE+D3, among collinear orders", "program": "our DFT code", "values": {"magnetic order": "none"}, "vCPU_hours": 0.033, "longest_run": "Our DFT code, revPBE+D3 single point (3 atoms, 6×6×6 k-mesh, spin-polarised): 6 s on 4 vCPUs (Intel Xeon)"}, {"method": "rVV10, among collinear orders", "program": "VASP 6.6.1", "values": {"magnetic order": "none"}}, {"method": "vdW-DF-cx, among collinear orders", "program": "VASP 6.6.1", "values": {"magnetic order": "none"}}, {"method": "vdW-DF2, among collinear orders", "program": "VASP 6.6.1", "values": {"magnetic order": "none"}}, {"method": "vdW-DF3-opt2, among collinear orders", "program": "VASP 6.6.1", "values": {"magnetic order": "none"}}], "meta-GGAs": [{"method": "LAK, among collinear orders", "program": "VASP 6.6.1", "values": {"magnetic order": "none"}}, {"method": "MS2, among collinear orders", "program": "VASP 6.6.1", "values": {"magnetic order": "none"}}, {"method": "OFR2, among collinear orders", "program": "VASP 6.6.1", "values": {"magnetic order": "none"}}, {"method": "revTPSS, among collinear orders", "program": "VASP 6.6.1", "values": {"magnetic order": "none"}}, {"method": "r²SCAN+D3, among collinear orders", "program": "our DFT code", "values": {"magnetic order": "none"}, "vCPU_hours": 0.037, "longest_run": "Our DFT code, r²SCAN+D3 relaxation (3 atoms, 7×7×7 k-mesh, 5 steps): 7 s on 4 vCPUs (Intel Xeon)"}, {"method": "r²SCAN+D4, among collinear orders", "program": "our DFT code", "values": {"magnetic order": "none"}, "vCPU_hours": 0.034, "longest_run": "Our DFT code, r²SCAN+D4 single point (3 atoms, 1,024 k-points): 6 s on 4 vCPUs (AMD EPYC)"}, {"method": "r²SCAN+rVV10, among collinear orders", "program": "our DFT code", "values": {"magnetic order": "none"}, "vCPU_hours": 0.044, "longest_run": "Our DFT code, r²SCAN+rVV10 single point (3 atoms, 6×6×6 k-mesh, spin-polarised): 7 s on 4 vCPUs (Intel Xeon)"}, {"method": "r²SCAN, among collinear orders", "program": "our DFT code", "values": {"magnetic order": "none"}, "vCPU_hours": 0.043, "longest_run": "Our DFT code, r²SCAN single point (3 atoms, 6×6×6 k-mesh, spin-polarised): 7 s on 4 vCPUs (AMD EPYC)"}, {"method": "r²SCAN, among collinear orders", "program": "VASP 6.6.1", "values": {"magnetic order": "none"}}], "functionals with a Hubbard U": [{"method": "PBE+U, among collinear orders", "program": "our DFT code", "values": {"magnetic order": "none"}, "vCPU_hours": 0.12, "longest_run": "Our DFT code, PBE+U search for the lowest filling of the orbitals (3 atoms, 4×4×4 k-mesh, spin-polarised, light settings): 9 s on 4 vCPUs (Intel Xeon)"}], "hybrid functionals": [{"method": "B3LYP, among a few collinear orders from r²SCAN's search", "program": "our DFT code", "values": {"magnetic order": "none"}, "vCPU_hours": 0.49, "longest_run": "Our DFT code, B3LYP single point (3 atoms, 6×6×6 k-mesh, spin-polarised): 30 s on 16 vCPUs (AMD EPYC)"}, {"method": "HSE06+D3, among a few collinear orders from r²SCAN's search", "program": "our DFT code", "values": {"magnetic order": "none"}, "vCPU_hours": 1.2, "longest_run": "Our DFT code, HSE06+D3 single point (3 atoms, 6×6×6 k-mesh, spin-polarised): 1.9 min on 16 vCPUs (AMD EPYC)"}, {"method": "HSE06, among a few collinear orders from r²SCAN's search", "program": "our DFT code", "values": {"magnetic order": "none"}, "vCPU_hours": 0.85, "longest_run": "Our DFT code, HSE06 relaxation (3 atoms, 6×6×6 k-mesh, spin-polarised, 6 steps): 42 s on 16 vCPUs (AMD EPYC)"}, {"method": "HSEsol, among a few collinear orders from r²SCAN's search", "program": "our DFT code", "values": {"magnetic order": "none"}, "vCPU_hours": 0.96, "longest_run": "Our DFT code, HSEsol single point (3 atoms, 6×6×6 k-mesh, spin-polarised): 1.9 min on 16 vCPUs (AMD EPYC)"}, {"method": "PBE0, among a few collinear orders from r²SCAN's search", "program": "our DFT code", "values": {"magnetic order": "none"}, "vCPU_hours": 0.91, "longest_run": "Our DFT code, PBE0 relaxation (3 atoms, 6×6×6 k-mesh, spin-polarised, 5 steps): 55 s on 16 vCPUs (Intel Xeon)"}, {"method": "r²SCAN0, among a few collinear orders from r²SCAN's search", "program": "our DFT code", "qualified_as": {"magnetic order": "its energy against the other sort of order wasn't established"}, "values": {"magnetic order": "ferrimagnetic"}, "vCPU_hours": 1.3, "longest_run": "Our DFT code, r²SCAN0 relaxation (3 atoms, 6×6×6 k-mesh, spin-polarised, 4 steps): 82 s on 16 vCPUs (AMD EPYC)"}, {"method": "r²SCANh, among a few collinear orders from r²SCAN's search", "program": "our DFT code", "values": {"magnetic order": "none"}, "vCPU_hours": 0.47, "longest_run": "Our DFT code, r²SCANh single point (3 atoms, 6×6×6 k-mesh, spin-polarised): 35 s on 16 vCPUs (AMD EPYC)"}]}, "without_a_value": [{"methods": ["SCAN in VASP"], "why": "Our set-up doesn't run it."}]}